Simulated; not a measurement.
{"formula": "ZnSiAs2", "space_group": "I-42d", "property": "permittivity and refractive index", "units": {}, "notes": ["An index that is measured with visible or near-infrared light lies above its long-wavelength limit, and the more so the nearer the light is to the gap.", "The starting structure is a calculated one from the Materials Project, with 8 atoms in the primitive cell.", "A method without structure_from relaxed the crystal itself. Its time sums all of its runs on this crystal, with any search of magnetic orders. A method with structure_from starts from that ground state, whose runs its time leaves out, and so does one with relaxed_again_from, which then relaxes the crystal by its own method. Runs on elements and free atoms, which many crystals share, are mostly left out too. Machines differ, so like runs' times can differ severalfold. K-points are counted before symmetry."], "notes_on_several_methods": [{"methods": ["B3LYP, of the electrons alone, at long wavelengths", "HSE06+D3, of the electrons alone, at long wavelengths", "HSE06, of the electrons alone, at long wavelengths", "HSEsol, of the electrons alone, at long wavelengths", "PBE0, of the electrons alone, at long wavelengths", "r²SCAN0, of the electrons alone, at long wavelengths", "r²SCANh, of the electrons alone, at long wavelengths"], "note": "The force constants come from a coarser k-mesh than usual, and are corrected by the change that r²SCAN shows between the two."}], "caution": "Some of these results are doubtful; see the notes after them.", "measured": [{"quantity": "refractive index along c", "value": 3.2, "conditions": "for light of 11 μm polarised along c, by refraction in a prism", "source": "quoted by Durvasula and Murarka, GACIAC HB-84-01, 1984"}, {"quantity": "refractive index in the basal plane", "value": 3.173, "conditions": "for light of 11 μm polarised in the basal plane, by refraction in a prism", "source": "quoted by Durvasula and Murarka, GACIAC HB-84-01, 1984"}], "calculated": {"the local density approximation": [{"method": "LDA, of the electrons alone, at long wavelengths", "program": "our DFT code", "structure_from": "LDA", "calculation": "the dielectric response", "caution": "Some of these results are doubtful; see the notes after them.", "values": {"refractive index along c": 3.62, "refractive index in the basal plane": 3.58}, "minus_measured": {"refractive index along c": 0.42, "refractive index in the basal plane": 0.41}, "vCPU_hours": 1.3, "longest_run": "Our DFT code, LDA DFPT Γ-point phonons, permittivity and Born charges with their ground state (8 atoms, 147 k-points, 1,560-point non-uniform k-mesh for the field's response in a reduced basis): 4.9 min on 16 vCPUs (AMD EPYC)", "notes_on_the_results": {"notes": ["In LDA, whose gaps are usually too narrow, the least direct gap is only 0.99 eV, so the index and the figures that follow from it may be too large."]}}], "GGAs": [{"method": "BLYP, of the electrons alone, at long wavelengths", "program": "our DFT code", "structure_from": "BLYP", "calculation": "the dielectric response", "caution": "Some of these results are doubtful; see the notes after them.", "values": {"refractive index along c": 3.86, "refractive index in the basal plane": 3.77}, "minus_measured": {"refractive index along c": 0.66, "refractive index in the basal plane": 0.6}, "vCPU_hours": 36, "longest_run": "Our DFT code, BLYP DFPT permittivity and Born charges with their ground state (8 atoms, 800 k-points, 12,160-point non-uniform k-mesh for the field's response in a reduced basis): 47 min on 32 vCPUs (AMD EPYC)", "notes_on_the_results": {"notes": ["In BLYP, whose gaps are usually too narrow, the least direct gap is only 0.39 eV, so the index and the figures that follow from it may be too large."]}}, {"method": "PBE, of the electrons alone, at long wavelengths", "program": "our DFT code", "structure_from": "PBE", "calculation": "the dielectric response", "caution": "Some of these results are doubtful; see the notes after them.", "values": {"refractive index along c": 3.67, "refractive index in the basal plane": 3.61}, "minus_measured": {"refractive index along c": 0.47, "refractive index in the basal plane": 0.44}, "vCPU_hours": 7.9, "longest_run": "Our DFT code, PBE DFPT permittivity and Born charges with their ground state (8 atoms, 600 k-points, 3,960-point k-mesh for the field's response in a reduced basis): 14 min on 32 vCPUs (Intel Xeon)", "notes_on_the_results": {"notes": ["In PBE, whose gaps are usually too narrow, the least direct gap is only 0.89 eV, so the index and the figures that follow from it may be too large."]}}, {"method": "PBEsol, of the electrons alone, at long wavelengths", "program": "our DFT code", "structure_from": "PBEsol", "calculation": "the dielectric response", "caution": "Some of these results are doubtful; see the notes after them.", "values": {"refractive index along c": 3.64, "refractive index in the basal plane": 3.59}, "minus_measured": {"refractive index along c": 0.44, "refractive index in the basal plane": 0.42}, "vCPU_hours": 1.6, "longest_run": "Our DFT code, PBEsol DFPT Γ-point phonons, permittivity and Born charges with their ground state (8 atoms, 147 k-points, 1,560-point non-uniform k-mesh for the field's response in a reduced basis): 6.1 min on 16 vCPUs (Intel Xeon)", "notes_on_the_results": {"notes": ["In PBEsol, whose gaps are usually too narrow, the least direct gap is only 1.03 eV, so the index and the figures that follow from it may be too large."]}}, {"method": "PBEsol, on the structure from r²SCAN, of the electrons alone, at long wavelengths", "program": "our DFT code", "structure_from": "r²SCAN", "calculation": "the electrons' response", "values": {"refractive index along c": 3.64, "refractive index in the basal plane": 3.6}, "minus_measured": {"refractive index along c": 0.44, "refractive index in the basal plane": 0.43}, "vCPU_hours": 3.0, "longest_run": "Our DFT code, PBEsol DFPT permittivity and Born charges with their ground state (8 atoms, 147 k-points, 3,264-point non-uniform k-mesh for the field's response in a reduced basis): 5.7 min on 32 vCPUs (Intel Xeon)"}, {"method": "revPBE, of the electrons alone, at long wavelengths", "program": "our DFT code", "structure_from": "revPBE", "calculation": "the dielectric response", "caution": "Some of these results are doubtful; see the notes after them.", "values": {"refractive index along c": 3.66, "refractive index in the basal plane": 3.61}, "minus_measured": {"refractive index along c": 0.46, "refractive index in the basal plane": 0.44}, "vCPU_hours": 7.0, "longest_run": "Our DFT code, revPBE DFPT permittivity and Born charges with their ground state (8 atoms, 600 k-points, 4,752-point non-uniform k-mesh for the field's response in a reduced basis): 13 min on 32 vCPUs (Intel Xeon)", "notes_on_the_results": {"notes": ["In revPBE, whose gaps are usually too narrow, the least direct gap is only 0.83 eV, so the index and the figures that follow from it may be too large."]}}, {"method": "RPBE, of the electrons alone, at long wavelengths", "program": "our DFT code", "structure_from": "RPBE", "calculation": "the dielectric response", "caution": "Some of these results are doubtful; see the notes after them.", "values": {"refractive index along c": 3.66, "refractive index in the basal plane": 3.6}, "minus_measured": {"refractive index along c": 0.46, "refractive index in the basal plane": 0.43}, "vCPU_hours": 6.7, "longest_run": "Our DFT code, RPBE DFPT permittivity and Born charges with their ground state (8 atoms, 600 k-points, 4,752-point non-uniform k-mesh for the field's response in a reduced basis): 11 min on 32 vCPUs (Intel Xeon)", "notes_on_the_results": {"notes": ["In RPBE, whose gaps are usually too narrow, the least direct gap is only 0.81 eV, so the index and the figures that follow from it may be too large."]}}], "GGAs with dispersion forces": [{"method": "PBE+D3, of the electrons alone, at long wavelengths", "program": "our DFT code", "structure_from": "PBE+D3", "calculation": "the dielectric response", "caution": "Some of these results are doubtful; see the notes after them.", "values": {"refractive index along c": 3.59, "refractive index in the basal plane": 3.55}, "minus_measured": {"refractive index along c": 0.39, "refractive index in the basal plane": 0.38}, "vCPU_hours": 0.68, "longest_run": "Our DFT code, PBE+D3 DFPT Γ-point phonons, permittivity and Born charges with their ground state (8 atoms, 147 k-points, 1,560-point non-uniform k-mesh for the field's response in a reduced basis): 2.5 min on 16 vCPUs (AMD EPYC)", "notes_on_the_results": {"notes": ["In PBE+D3, whose gaps are usually too narrow, the least direct gap is only 1.13 eV, so the index and the figures that follow from it may be too large."]}}, {"method": "revPBE+D3, of the electrons alone, at long wavelengths", "program": "our DFT code", "structure_from": "revPBE+D3", "calculation": "the dielectric response", "caution": "Some of these results are doubtful; see the notes after them.", "values": {"refractive index along c": 3.52, "refractive index in the basal plane": 3.48}, "minus_measured": {"refractive index along c": 0.32, "refractive index in the basal plane": 0.31}, "vCPU_hours": 1.1, "longest_run": "Our DFT code, revPBE+D3 DFPT Γ-point phonons, permittivity and Born charges with their ground state (8 atoms, 147 k-points, 1,560-point non-uniform k-mesh for the field's response in a reduced basis): 4.0 min on 16 vCPUs (AMD EPYC)", "notes_on_the_results": {"notes": ["In revPBE+D3, whose gaps are usually too narrow, the least direct gap is only 1.13 eV, so the index and the figures that follow from it may be too large."]}}], "meta-GGAs": [{"method": "r²SCAN with independent particles and r²SCAN's gap, at long wavelengths", "program": "our DFT code", "structure_from": "r²SCAN", "calculation": "an absorption spectrum", "qualified_as": {"refractive index": "a mean over directions"}, "values": {"refractive index": 3.34}, "vCPU_hours": 0.11, "longest_run": "Our DFT code, r²SCAN single point with independent-particle optics (8 atoms, 5×5×5 k-mesh, 33 empty bands): 83 s on 4 vCPUs (AMD EPYC)"}, {"method": "r²SCAN+D3, of the electrons alone, at long wavelengths", "program": "our DFT code", "structure_from": "r²SCAN+D3", "calculation": "the dielectric response", "caution": "Some of these results are doubtful; see the notes after them.", "values": {"refractive index along c": 3.32, "refractive index in the basal plane": 3.29}, "minus_measured": {"refractive index along c": 0.12, "refractive index in the basal plane": 0.12}, "vCPU_hours": 4.2, "longest_run": "Our DFT code, r²SCAN+D3 DFPT Γ-point phonons, permittivity and Born charges with their ground state (8 atoms, 147 k-points, 1,560-point k-mesh for the field's response in a reduced basis): 16 min on 16 vCPUs (Intel Xeon)", "notes_on_the_results": {"notes": ["In r²SCAN+D3, whose gaps are usually too narrow, the least direct gap is only 1.40 eV, so the index and the figures that follow from it may be too large."]}}, {"method": "r²SCAN, of the electrons alone, at long wavelengths", "program": "our DFT code", "structure_from": "r²SCAN", "calculation": "the dielectric response", "caution": "Some of these results are doubtful; see the notes after them.", "values": {"refractive index along c": 3.34, "refractive index in the basal plane": 3.31}, "minus_measured": {"refractive index along c": 0.14, "refractive index in the basal plane": 0.14}, "vCPU_hours": 3.9, "longest_run": "Our DFT code, r²SCAN DFPT Γ-point phonons, permittivity and Born charges with their ground state (8 atoms, 147 k-points, 1,560-point k-mesh for the field's response in a reduced basis): 15 min on 16 vCPUs (Intel Xeon)", "notes_on_the_results": {"notes": ["In r²SCAN, whose gaps are usually too narrow, the least direct gap is only 1.43 eV, so the index and the figures that follow from it may be too large."]}}, {"method": "r²SCAN, of the electrons alone, at long wavelengths", "program": "VASP 6.6.1", "structure_from": "r²SCAN", "calculation": "the dielectric response", "notes": ["VASP calculated the response to a field from finite fields, and the vibrations at Γ from displacements in r²SCAN, for the crystal as our DFT code relaxed it."], "values": {"refractive index along c": 3.33, "refractive index in the basal plane": 3.29}, "minus_measured": {"refractive index along c": 0.13, "refractive index in the basal plane": 0.12}}, {"method": "r²SCAN, of the electrons alone, at long wavelengths", "program": "our DFT code", "structure_from": "r²SCAN+rVV10", "calculation": "the dielectric response", "caution": "Some of these results are doubtful; see the notes after them.", "values": {"refractive index along c": 3.33, "refractive index in the basal plane": 3.3}, "minus_measured": {"refractive index along c": 0.13, "refractive index in the basal plane": 0.13}, "vCPU_hours": 3.8, "longest_run": "Our DFT code, r²SCAN DFPT permittivity and Born charges with their ground state (8 atoms, 147 k-points, 1,560-point k-mesh for the field's response in a reduced basis): 11 min on 16 vCPUs (Intel Xeon)", "notes_on_the_results": {"notes": ["In r²SCAN, whose gaps are usually too narrow, the least direct gap is only 1.36 eV, so the index and the figures that follow from it may be too large."]}}, {"method": "r²SCAN, of the electrons alone, at long wavelengths", "program": "our DFT code", "structure_from": "r²SCAN+D4", "calculation": "the dielectric response", "caution": "Some of these results are doubtful; see the notes after them.", "values": {"refractive index along c": 3.33, "refractive index in the basal plane": 3.3}, "minus_measured": {"refractive index along c": 0.13, "refractive index in the basal plane": 0.13}, "vCPU_hours": 2.0, "longest_run": "Our DFT code, r²SCAN DFPT permittivity and Born charges with their ground state (8 atoms, 147 k-points, 1,560-point k-mesh for the field's response in a reduced basis): 6.8 min on 16 vCPUs (AMD EPYC)", "notes_on_the_results": {"notes": ["In r²SCAN, whose gaps are usually too narrow, the least direct gap is only 1.41 eV, so the index and the figures that follow from it may be too large."]}}, {"method": "r²SCAN, on the structure from r²SCAN, of the electrons alone, at long wavelengths", "program": "our DFT code", "structure_from": "r²SCAN", "calculation": "the electrons' response", "values": {"refractive index along c": 3.34, "refractive index in the basal plane": 3.31}, "minus_measured": {"refractive index along c": 0.14, "refractive index in the basal plane": 0.14}, "vCPU_hours": 1.7, "longest_run": "Our DFT code, r²SCAN DFPT permittivity and Born charges with their ground state (8 atoms, 147 k-points, 1,560-point k-mesh for the field's response in a reduced basis): 6.4 min on 16 vCPUs (AMD EPYC)"}], "hybrid functionals": [{"method": "B3LYP, of the electrons alone, at long wavelengths", "program": "our DFT code", "structure_from": "B3LYP", "calculation": "the dielectric response", "caution": "Some of these results are doubtful; see the notes after them.", "values": {"refractive index along c": 3.27, "refractive index in the basal plane": 3.24}, "minus_measured": {"refractive index along c": 0.07, "refractive index in the basal plane": 0.07}, "vCPU_hours": 17, "longest_run": "Our DFT code, B3LYP DFPT permittivity and Born charges with their ground state (8 atoms, 6×6×6 k-mesh): 11 min on 32 vCPUs (Intel Xeon)"}, {"method": "HSE06+D3, of the electrons alone, at long wavelengths", "program": "our DFT code", "structure_from": "HSE06+D3", "calculation": "the dielectric response", "caution": "Some of these results are doubtful; see the notes after them.", "values": {"refractive index along c": 3.19, "refractive index in the basal plane": 3.17}, "minus_measured": {"refractive index along c": -0.01, "refractive index in the basal plane": 0.0}, "vCPU_hours": 27, "longest_run": "Our DFT code, HSE06 DFPT permittivity and Born charges with their ground state (8 atoms, 245 k-points): 39 min on 32 vCPUs (AMD EPYC)"}, {"method": "HSE06, of the electrons alone, at long wavelengths", "program": "our DFT code", "structure_from": "HSE06", "calculation": "the dielectric response", "values": {"refractive index along c": 3.22, "refractive index in the basal plane": 3.2}, "minus_measured": {"refractive index along c": 0.02, "refractive index in the basal plane": 0.03}, "vCPU_hours": 16, "longest_run": "Our DFT code, HSE06 DFPT permittivity and Born charges with their ground state (8 atoms, 6×6×6 k-mesh, 6×6×6 k-mesh for the field's response in a reduced basis, 3×3×3 k-mesh for the exact exchange in that response): 12 min on 32 vCPUs (Intel Xeon)"}, {"method": "HSE06, on the structure from r²SCAN, of the electrons alone, at long wavelengths", "program": "our DFT code", "structure_from": "r²SCAN", "calculation": "the electrons' response", "values": {"refractive index along c": 3.22, "refractive index in the basal plane": 3.2}, "minus_measured": {"refractive index along c": 0.02, "refractive index in the basal plane": 0.03}, "vCPU_hours": 9.7, "longest_run": "Our DFT code, HSE06 DFPT permittivity and Born charges with their ground state (8 atoms, 6×6×6 k-mesh, 6×6×6 k-mesh for the field's response in a reduced basis, 3×3×3 k-mesh for the exact exchange in that response): 9.1 min on 32 vCPUs (AMD EPYC)"}, {"method": "HSEsol, of the electrons alone, at long wavelengths", "program": "our DFT code", "structure_from": "HSEsol", "calculation": "the dielectric response", "caution": "Some of these results are doubtful; see the notes after them.", "values": {"refractive index along c": 3.23, "refractive index in the basal plane": 3.21}, "minus_measured": {"refractive index along c": 0.03, "refractive index in the basal plane": 0.04}, "vCPU_hours": 62, "longest_run": "Our DFT code, HSEsol DFPT permittivity and Born charges with their ground state (8 atoms, 245 k-points): 99 min on 32 vCPUs (Intel Xeon)"}, {"method": "PBE0, of the electrons alone, at long wavelengths", "program": "our DFT code", "structure_from": "PBE0", "calculation": "the dielectric response", "caution": "Some of these results are doubtful; see the notes after them.", "values": {"refractive index along c": 3.18, "refractive index in the basal plane": 3.16}, "minus_measured": {"refractive index along c": -0.02, "refractive index in the basal plane": -0.01}, "vCPU_hours": 15, "longest_run": "Our DFT code, PBE0 DFPT permittivity and Born charges with their ground state (8 atoms, 6×6×6 k-mesh): 13 min on 32 vCPUs (Intel Xeon)"}, {"method": "r²SCAN with independent particles and HSE06's gap, at long wavelengths", "program": "our DFT code", "structure_from": "r²SCAN", "calculation": "an absorption spectrum", "qualified_as": {"refractive index": "a mean over directions"}, "values": {"refractive index": 3.22}, "vCPU_hours": 0.34, "longest_run": "Our DFT code, r²SCAN single point with independent-particle optics (8 atoms, 5×5×5 k-mesh, 33 empty bands): 1.7 min on 4 vCPUs (Intel Xeon)"}, {"method": "r²SCAN0, of the electrons alone, at long wavelengths", "program": "our DFT code", "structure_from": "r²SCAN0", "calculation": "the dielectric response", "caution": "Some of these results are doubtful; see the notes after them.", "values": {"refractive index along c": 3.08, "refractive index in the basal plane": 3.06}, "minus_measured": {"refractive index along c": -0.12, "refractive index in the basal plane": -0.11}, "vCPU_hours": 26, "longest_run": "Our DFT code, r²SCAN0 DFPT permittivity and Born charges with their ground state (8 atoms, 245 k-points): 34 min on 32 vCPUs (AMD EPYC)"}, {"method": "r²SCANh, of the electrons alone, at long wavelengths", "program": "our DFT code", "structure_from": "r²SCANh", "calculation": "the dielectric response", "caution": "Some of these results are doubtful; see the notes after them.", "values": {"refractive index along c": 3.22, "refractive index in the basal plane": 3.19}, "minus_measured": {"refractive index along c": 0.02, "refractive index in the basal plane": 0.02}, "vCPU_hours": 12, "longest_run": "Our DFT code, r²SCAN DFPT permittivity and Born charges with their ground state (8 atoms, 147 k-points, 1,560-point k-mesh for the field's response in a reduced basis): 18 min on 16 vCPUs (Intel Xeon)"}], "GW and the Bethe–Salpeter equation": [{"method": "r²SCAN with independent particles and G₀W₀'s gap, at long wavelengths", "program": "our DFT code", "structure_from": "r²SCAN", "calculation": "an absorption spectrum", "qualified_as": {"refractive index": "a mean over directions"}, "notes": ["A shift to G₀W₀'s gap, with no excitons to draw the absorption back down, tends to make the index and its dispersion too low, most where the gap is wide."], "values": {"refractive index": 3.17}, "vCPU_hours": 6.2, "longest_run": "Our DFT code, G₀W₀@r²SCAN quasiparticle energies with their ground state (8 atoms, 108 k-points, 436 bands, 100 eV screening cutoff): 9.3 min on 16 vCPUs (AMD EPYC)"}]}, "notes_on_the_results": {"notes_on_several_methods": [{"methods": ["LDA, of the electrons alone, at long wavelengths", "BLYP, of the electrons alone, at long wavelengths", "PBE, of the electrons alone, at long wavelengths", "PBEsol, of the electrons alone, at long wavelengths", "revPBE, of the electrons alone, at long wavelengths", "RPBE, of the electrons alone, at long wavelengths", "PBE+D3, of the electrons alone, at long wavelengths", "revPBE+D3, of the electrons alone, at long wavelengths", "r²SCAN+D3, of the electrons alone, at long wavelengths", "r²SCAN, of the electrons alone, at long wavelengths in our DFT code, on the structure from r²SCAN"], "note": "The k-mesh may be coarse for the vibrations. It wasn't refined further, since a small error in their forces would change the static permittivity by under 4%."}, {"methods": ["B3LYP, of the electrons alone, at long wavelengths", "HSE06+D3, of the electrons alone, at long wavelengths", "HSEsol, of the electrons alone, at long wavelengths", "PBE0, of the electrons alone, at long wavelengths", "r²SCAN0, of the electrons alone, at long wavelengths", "r²SCANh, of the electrons alone, at long wavelengths"], "note": "The field's k-mesh was a little too coarse. So the response is corrected by two thirds of the change that r²SCAN shows from that mesh to a converged one, since HSE06's electronic permittivity changed by about that share in our tests."}]}}